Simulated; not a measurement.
{"formula": "Hf3N4", "space_group": "I-43d", "property": "cell", "units": {"volume": "Å³ per atom", "a": "Å"}, "notes": ["The measured volume is a single paper's, mostly at room temperature, and other papers' can differ from it by 1 or 2%.", "A calculated cell leaves out zero-point and thermal expansion, unless its method names them.", "The starting structure is a measured one from the Crystallography Open Database, with 14 atoms in the primitive cell.", "A method without structure_from relaxed the crystal itself. Its time sums all of its runs on this crystal, with any search of magnetic orders. A method with structure_from starts from that ground state, whose runs its time leaves out, and so does one with relaxed_again_from, which then relaxes the crystal by its own method. Runs on elements and free atoms, which many crystals share, are mostly left out too. Machines differ, so like runs' times can differ severalfold. K-points are counted before symmetry."], "measured": [{"quantity": "volume", "value": 10.75, "conditions": "at an unlisted temperature", "source": "Zerr et al., Nature Materials, 2003; COD 1533300"}, {"quantity": "a", "value": 6.701, "conditions": "at an unlisted temperature", "source": "Zerr et al., Nature Materials, 2003; COD 1533300"}], "calculated": {"the local density approximation": [{"method": "LDA", "program": "our DFT code", "values": {"volume": 10.25, "a": 6.596}, "minus_measured": {"volume": -0.5, "a": -0.105}, "volume_above_measured_percent": -4.6, "vCPU_hours": 0.041, "longest_run": "Our DFT code, LDA single point with band energies (14 atoms, 4×4×4 k-mesh, bands at 29 k-points): 10 s on 4 vCPUs (Intel Xeon)"}], "GGAs": [{"method": "AM05", "program": "VASP 6.6.1", "values": {"volume": 10.47, "a": 6.642}, "minus_measured": {"volume": -0.28, "a": -0.059}, "volume_above_measured_percent": -2.6}, {"method": "BLYP", "program": "our DFT code", "values": {"volume": 11.49, "a": 6.853}, "minus_measured": {"volume": 0.74, "a": 0.152}, "volume_above_measured_percent": 7.0, "vCPU_hours": 0.044, "longest_run": "Our DFT code, BLYP single point with band energies (14 atoms, 4×4×4 k-mesh, bands at 32 k-points): 11 s on 4 vCPUs (Intel Xeon)"}, {"method": "PBE", "program": "our DFT code", "values": {"volume": 10.91, "a": 6.736}, "minus_measured": {"volume": 0.16, "a": 0.035}, "volume_above_measured_percent": 1.6, "vCPU_hours": 0.042, "longest_run": "Our DFT code, PBE single point with band energies (14 atoms, 4×4×4 k-mesh, bands at 32 k-points): 10 s on 4 vCPUs (Intel Xeon)"}, {"method": "PBEsol", "program": "our DFT code", "values": {"volume": 10.51, "a": 6.651}, "minus_measured": {"volume": -0.24, "a": -0.05}, "volume_above_measured_percent": -2.2, "vCPU_hours": 0.042, "longest_run": "Our DFT code, PBEsol relaxation (14 atoms, 5×5×5 k-mesh, 7 steps): 10 s on 4 vCPUs (Intel Xeon)"}, {"method": "revPBE", "program": "our DFT code", "values": {"volume": 11.09, "a": 6.772}, "minus_measured": {"volume": 0.34, "a": 0.071}, "volume_above_measured_percent": 3.2, "vCPU_hours": 0.043, "longest_run": "Our DFT code, revPBE single point (14 atoms, 7×7×7 k-mesh): 9 s on 4 vCPUs (Intel Xeon)"}, {"method": "RPBE", "program": "our DFT code", "values": {"volume": 11.17, "a": 6.788}, "minus_measured": {"volume": 0.42, "a": 0.087}, "volume_above_measured_percent": 3.9, "vCPU_hours": 0.042, "longest_run": "Our DFT code, RPBE single point (14 atoms, 7×7×7 k-mesh): 10 s on 4 vCPUs (Intel Xeon)"}, {"method": "PBEsol, at 300 K with vibrations, on the crystal relaxed again in that", "program": "Our DFT code; the learned potential PET-OMAD; the learned potential PET-MAD; the learned potential PET-OMat", "relaxed_again_from": "r²SCAN", "calculation": "quasi-harmonic phonons", "notes": ["Learned potentials only chose its wavevectors and screened its stability."], "values": {"volume": 10.63}, "details": {"volume": "and 10.51 without them"}, "minus_measured": {"volume": -0.12}, "vCPU_hours": 3.1, "longest_run": "Our DFT code, PBEsol single point (28 atoms, 90 k-points): 55 s on 16 vCPUs (Intel Xeon)"}], "GGAs with dispersion forces": [{"method": "BEEF-vdW", "program": "VASP 6.6.1", "values": {"volume": 10.93, "a": 6.738}, "minus_measured": {"volume": 0.18, "a": 0.037}, "volume_above_measured_percent": 1.7}, {"method": "optB86b-vdW", "program": "VASP 6.6.1", "values": {"volume": 10.67, "a": 6.685}, "minus_measured": {"volume": -0.08, "a": -0.016}, "volume_above_measured_percent": -0.7}, {"method": "optB88-vdW", "program": "VASP 6.6.1", "values": {"volume": 10.83, "a": 6.718}, "minus_measured": {"volume": 0.08, "a": 0.017}, "volume_above_measured_percent": 0.8}, {"method": "PBE+D3", "program": "our DFT code", "values": {"volume": 10.64, "a": 6.68}, "minus_measured": {"volume": -0.11, "a": -0.021}, "volume_above_measured_percent": -1.0, "vCPU_hours": 0.046, "longest_run": "Our DFT code, PBE+D3 single point with band energies (14 atoms, 4×4×4 k-mesh, bands at 32 k-points): 11 s on 4 vCPUs (Intel Xeon)"}, {"method": "rev-vdW-DF2", "program": "VASP 6.6.1", "values": {"volume": 10.68, "a": 6.687}, "minus_measured": {"volume": -0.07, "a": -0.014}, "volume_above_measured_percent": -0.6}, {"method": "revPBE+D3", "program": "our DFT code", "values": {"volume": 10.58, "a": 6.667}, "minus_measured": {"volume": -0.17, "a": -0.034}, "volume_above_measured_percent": -1.5, "vCPU_hours": 0.046, "longest_run": "Our DFT code, revPBE+D3 single point with band energies (14 atoms, 4×4×4 k-mesh, bands at 32 k-points): 11 s on 4 vCPUs (Intel Xeon)"}, {"method": "rVV10", "program": "VASP 6.6.1", "values": {"volume": 11.15, "a": 6.785}, "minus_measured": {"volume": 0.4, "a": 0.084}, "volume_above_measured_percent": 3.8}, {"method": "vdW-DF-cx", "program": "VASP 6.6.1", "values": {"volume": 10.56, "a": 6.662}, "minus_measured": {"volume": -0.19, "a": -0.039}, "volume_above_measured_percent": -1.7}, {"method": "vdW-DF2", "program": "VASP 6.6.1", "values": {"volume": 11.75, "a": 6.903}, "minus_measured": {"volume": 1.0, "a": 0.202}, "volume_above_measured_percent": 9.3}, {"method": "vdW-DF3-opt2", "program": "VASP 6.6.1", "values": {"volume": 10.64, "a": 6.679}, "minus_measured": {"volume": -0.11, "a": -0.022}, "volume_above_measured_percent": -1.0}], "meta-GGAs": [{"method": "LAK", "program": "VASP 6.6.1", "values": {"volume": 11.0, "a": 6.754}, "minus_measured": {"volume": 0.25, "a": 0.053}, "volume_above_measured_percent": 2.4}, {"method": "MS2", "program": "VASP 6.6.1", "values": {"volume": 10.53, "a": 6.655}, "minus_measured": {"volume": -0.22, "a": -0.046}, "volume_above_measured_percent": -2.0}, {"method": "OFR2", "program": "VASP 6.6.1", "values": {"volume": 10.6, "a": 6.67}, "minus_measured": {"volume": -0.15, "a": -0.031}, "volume_above_measured_percent": -1.4}, {"method": "revTPSS", "program": "VASP 6.6.1", "values": {"volume": 10.64, "a": 6.679}, "minus_measured": {"volume": -0.11, "a": -0.022}, "volume_above_measured_percent": -1.0}, {"method": "r²SCAN", "program": "our DFT code", "values": {"volume": 10.78, "a": 6.708}, "minus_measured": {"volume": 0.03, "a": 0.007}, "volume_above_measured_percent": 0.3, "vCPU_hours": 0.053, "longest_run": "Our DFT code, r²SCAN single point with band energies (14 atoms, 4×4×4 k-mesh, bands at 32 k-points): 12 s on 4 vCPUs (Intel Xeon)"}, {"method": "r²SCAN", "program": "VASP 6.6.1", "values": {"volume": 10.72, "a": 6.696}, "minus_measured": {"volume": -0.03, "a": -0.005}, "volume_above_measured_percent": -0.2}, {"method": "r²SCAN+D3", "program": "our DFT code", "values": {"volume": 10.66, "a": 6.682}, "minus_measured": {"volume": -0.09, "a": -0.019}, "volume_above_measured_percent": -0.8, "vCPU_hours": 0.05, "longest_run": "Our DFT code, r²SCAN+D3 single point (14 atoms, 7×7×7 k-mesh): 11 s on 4 vCPUs (Intel Xeon)"}, {"method": "r²SCAN+D4", "program": "our DFT code", "values": {"volume": 10.7, "a": 6.692}, "minus_measured": {"volume": -0.05, "a": -0.009}, "volume_above_measured_percent": -0.4, "vCPU_hours": 0.047, "longest_run": "Our DFT code, r²SCAN+D4 single point with band energies (14 atoms, 4×4×4 k-mesh, bands at 32 k-points): 10 s on 4 vCPUs (AMD EPYC)"}, {"method": "r²SCAN+rVV10", "program": "our DFT code", "values": {"volume": 10.67, "a": 6.686}, "minus_measured": {"volume": -0.08, "a": -0.015}, "volume_above_measured_percent": -0.7, "vCPU_hours": 0.063, "longest_run": "Our DFT code, r²SCAN+rVV10 single point with band energies (14 atoms, 4×4×4 k-mesh, bands at 32 k-points): 14 s on 4 vCPUs (Intel Xeon)"}, {"method": "SCAN", "program": "VASP 6.6.1", "values": {"volume": 10.6, "a": 6.671}, "minus_measured": {"volume": -0.15, "a": -0.03}, "volume_above_measured_percent": -1.3}, {"method": "r²SCAN, at 300 K with vibrations", "program": "Our DFT code; the learned potential PET-OMAD; the learned potential PET-MAD; the learned potential PET-OMat", "structure_from": "r²SCAN", "calculation": "quasi-harmonic phonons", "notes": ["Learned potentials only chose its wavevectors and screened its stability."], "values": {"volume": 10.91}, "details": {"volume": "and 10.78 without them"}, "minus_measured": {"volume": 0.16}, "vCPU_hours": 4.3, "longest_run": "Our DFT code, r²SCAN single point (28 atoms, 90 k-points): 81 s on 16 vCPUs (Intel Xeon)"}], "hybrid functionals": [{"method": "B3LYP", "program": "our DFT code", "values": {"volume": 11.19, "a": 6.791}, "minus_measured": {"volume": 0.44, "a": 0.09}, "volume_above_measured_percent": 4.1, "vCPU_hours": 0.64, "longest_run": "Our DFT code, B3LYP relaxation (14 atoms, 32 k-points, 6 steps): 76 s on 16 vCPUs (Intel Xeon)"}, {"method": "HSE06", "program": "our DFT code", "values": {"volume": 10.73, "a": 6.697}, "minus_measured": {"volume": -0.02, "a": -0.004}, "volume_above_measured_percent": -0.2, "vCPU_hours": 0.83, "longest_run": "Our DFT code, HSE06 single point with band energies (14 atoms, 5×5×5 k-mesh, bands at 1 k-point): 86 s on 16 vCPUs (AMD EPYC)"}, {"method": "HSE06+D3", "program": "our DFT code", "values": {"volume": 10.38, "a": 6.625}, "minus_measured": {"volume": -0.37, "a": -0.076}, "volume_above_measured_percent": -3.4, "vCPU_hours": 0.53, "longest_run": "Our DFT code, HSE06 single point with band energies (14 atoms, 5×5×5 k-mesh, bands at 1 k-point): 58 s on 16 vCPUs (Intel Xeon)"}, {"method": "HSEsol", "program": "our DFT code", "values": {"volume": 10.46, "a": 6.641}, "minus_measured": {"volume": -0.29, "a": -0.06}, "volume_above_measured_percent": -2.7, "vCPU_hours": 0.46, "longest_run": "Our DFT code, HSEsol relaxation (14 atoms, 32 k-points, 5 steps): 59 s on 16 vCPUs (AMD EPYC)"}, {"method": "PBE0", "program": "our DFT code", "values": {"volume": 10.72, "a": 6.696}, "minus_measured": {"volume": -0.03, "a": -0.005}, "volume_above_measured_percent": -0.2, "vCPU_hours": 0.41, "longest_run": "Our DFT code, PBE0 single point with band energies (14 atoms, 5×5×5 k-mesh, bands at 1 k-point): 47 s on 16 vCPUs (AMD EPYC)"}, {"method": "r²SCAN0", "program": "our DFT code", "values": {"volume": 10.69, "a": 6.69}, "minus_measured": {"volume": -0.06, "a": -0.011}, "volume_above_measured_percent": -0.5, "vCPU_hours": 0.63, "longest_run": "Our DFT code, r²SCAN0 relaxation (14 atoms, 32 k-points, 5 steps): 72 s on 16 vCPUs (Intel Xeon)"}, {"method": "r²SCANh", "program": "our DFT code", "values": {"volume": 10.74, "a": 6.7}, "minus_measured": {"volume": -0.01, "a": -0.001}, "volume_above_measured_percent": 0.0, "vCPU_hours": 0.72, "longest_run": "Our DFT code, r²SCANh relaxation (14 atoms, 32 k-points, 5 steps): 1.7 min on 16 vCPUs (Intel Xeon)"}]}, "without_a_value": [{"methods": ["AFQMC on the volume, on r²SCAN in our DFT code"], "why": "Our set-up doesn't run it: AFQMC isn't set up for Hf, for want of an atomic dataset with which its Hartree–Fock and RPA parts are known to be sound."}]}